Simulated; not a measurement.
{"formula": "CoF2", "space_group": "P4_2/mnm", "property": "formation and cohesive energy", "units": {"formation energy": "eV per atom", "cohesive energy": "eV per atom"}, "notes": ["A measured enthalpy of formation is usually for about 298 K, and from the elements in their standard states. It includes zero-point motion and the heat that the compound and its elements take up from 0 K, which a calculated formation energy leaves out.", "The measured volume is a single paper's, mostly at room temperature, and other papers' can differ from it by 1 or 2%.", "The starting structure is a measured one from the Crystallography Open Database, with 6 atoms in the primitive cell.", "The ground states with a U are in r²SCAN+U (U = 2.3 eV on Co) and PBE+U (U = 3.32 eV on Co).", "Each ground state has the lowest of a few collinear magnetic orders, which needn't be the real crystal's.", "A method without structure_from relaxed the crystal itself. Its time sums all of its runs on this crystal, with any search of magnetic orders. A method with structure_from starts from that ground state, whose runs its time leaves out, and so does one with relaxed_again_from, which then relaxes the crystal by its own method. Runs on elements and free atoms, which many crystals share, are mostly left out too. Machines differ, so like runs' times can differ severalfold. K-points are counted before symmetry."], "caution": "Some of these results are doubtful; see the notes after them.", "measured": [{"quantity": "enthalpy of formation", "value": -2.324, "conditions": "at 298 K, from the emf of solid-electrolyte cells, taken here to be of the form with space group P4_2/mnm", "source": "Jacob and Hajra, Bulletin of Materials Science, 1987"}, {"quantity": "cohesive energy", "value": 4.35, "conditions": "as an enthalpy, which we made from the first enthalpy of formation above and the elements' measured enthalpies of atomisation at 298 K", "source": "for the elements, McBride et al., NASA Glenn Coefficients for Calculating Thermodynamic Properties of Individual Species, 2002; Cox et al., CODATA Key Values for Thermodynamics, 1989", "remark": "Vibrations, and the free atoms' spin–orbit coupling, usually put such a value below the cohesive energy that is calculated without them, most of all with light or with heavy elements."}], "calculated": {"learned potentials": [{"method": "PET-OMATPES (a learned potential that was trained on r²SCAN), at its own relaxed structure and not DFT's", "program": "UPET 0.3.1; MACE 0.3.16; ASE 3.30", "values": {"formation energy": -2.249}, "minus_measured": {"formation energy": 0.075}, "vCPU_hours": 0.31, "longest_run": "The learned potentials MACE-MPA-0, PET-MAD, PET-OMat and PET-OMATPES, relaxation in each (14 atoms): 58 s on 4 vCPUs (AMD EPYC)"}], "the local density approximation": [{"method": "LDA", "program": "our DFT code", "notes": ["The ground state's runs didn't search the filling of the open d or f shell, so a state of lower energy, perhaps with a gap, may have been missed.", "Its PAW files were made for PBE, and in tests two programs' LDA formation energies typically differed by 0.01 eV per atom, and by 0.02 in oxides."], "values": {"formation energy": -1.738}, "minus_measured": {"formation energy": 0.586}, "volume_above_measured_percent": -9.3, "magnetic_order": "antiferromagnetic", "vCPU_hours": 1.7, "longest_run": "Our DFT code, LDA relaxation (24 atoms, 150 k-points, spin-polarised, 9 steps): 3.1 min on 16 vCPUs (AMD EPYC)"}], "GGAs": [{"method": "BLYP", "program": "our DFT code", "values": {"formation energy": -1.901}, "minus_measured": {"formation energy": 0.423}, "volume_above_measured_percent": 5.8, "magnetic_order": "antiferromagnetic", "vCPU_hours": 0.2, "longest_run": "Our DFT code, BLYP relaxation (6 atoms, 504 k-points, spin-polarised, 5 steps): 29 s on 4 vCPUs (AMD EPYC)"}, {"method": "PBE", "program": "VASP 6.6.1", "values": {"formation energy": -1.725}, "minus_measured": {"formation energy": 0.599}, "volume_above_measured_percent": 2.9, "magnetic_order": "antiferromagnetic"}, {"method": "PBE", "program": "our DFT code", "values": {"formation energy": -1.718}, "minus_measured": {"formation energy": 0.606}, "volume_above_measured_percent": 2.8, "magnetic_order": "antiferromagnetic", "vCPU_hours": 0.37, "longest_run": "Our DFT code, PBE relaxation (12 atoms, 5×5×5 k-mesh, spin-polarised, 7 steps): 44 s on 4 vCPUs (AMD EPYC)"}, {"method": "PBEsol", "program": "our DFT code", "values": {"formation energy": -1.621}, "minus_measured": {"formation energy": 0.703}, "volume_above_measured_percent": -3.0, "magnetic_order": "antiferromagnetic", "vCPU_hours": 1.6, "longest_run": "Our DFT code, PBEsol single point with band energies (12 atoms, 720 k-points, bands at 15 k-points, spin-polarised): 77 s on 16 vCPUs (Intel Xeon)"}, {"method": "PBEsol", "program": "VASP 6.6.1", "values": {"formation energy": -1.626}, "minus_measured": {"formation energy": 0.698}, "volume_above_measured_percent": -2.8, "magnetic_order": "antiferromagnetic"}, {"method": "revPBE", "program": "our DFT code", "values": {"formation energy": -1.655}, "minus_measured": {"formation energy": 0.669}, "volume_above_measured_percent": 6.9, "magnetic_order": "antiferromagnetic", "vCPU_hours": 0.21, "longest_run": "Our DFT code, revPBE relaxation (6 atoms, 504 k-points, spin-polarised, 5 steps): 25 s on 4 vCPUs (AMD EPYC)"}, {"method": "RPBE", "program": "our DFT code", "values": {"formation energy": -1.685}, "minus_measured": {"formation energy": 0.639}, "volume_above_measured_percent": 8.3, "magnetic_order": "antiferromagnetic", "vCPU_hours": 0.27, "longest_run": "Our DFT code, RPBE single point (24 atoms, 36 k-points, spin-polarised, light settings): 34 s on 4 vCPUs (AMD EPYC)"}], "GGAs with dispersion forces": [{"method": "BEEF-vdW", "program": "VASP 6.6.1", "values": {"formation energy": -1.91}, "minus_measured": {"formation energy": 0.414}, "volume_above_measured_percent": 6.4, "magnetic_order": "antiferromagnetic"}, {"method": "optB86b-vdW", "program": "VASP 6.6.1", "values": {"formation energy": -1.788}, "minus_measured": {"formation energy": 0.536}, "volume_above_measured_percent": -0.3, "magnetic_order": "antiferromagnetic"}, {"method": "optB88-vdW", "program": "VASP 6.6.1", "values": {"formation energy": -1.906}, "minus_measured": {"formation energy": 0.418}, "volume_above_measured_percent": 0.5, "magnetic_order": "antiferromagnetic"}, {"method": "PBE+D3", "program": "our DFT code", "caution": "Some of these results are doubtful; see the notes after them.", "values": {"formation energy": -1.701}, "minus_measured": {"formation energy": 0.623}, "volume_above_measured_percent": 1.0, "magnetic_order": "antiferromagnetic", "vCPU_hours": 0.34, "longest_run": "Our DFT code, PBE+D3 relaxation (12 atoms, 5×5×5 k-mesh, spin-polarised, 7 steps): 46 s on 4 vCPUs (AMD EPYC)"}, {"method": "rev-vdW-DF2", "program": "VASP 6.6.1", "values": {"formation energy": -1.775}, "minus_measured": {"formation energy": 0.549}, "volume_above_measured_percent": 0.0, "magnetic_order": "antiferromagnetic"}, {"method": "revPBE+D3", "program": "our DFT code", "caution": "Some of these results are doubtful; see the notes after them.", "values": {"formation energy": -1.623}, "minus_measured": {"formation energy": 0.701}, "volume_above_measured_percent": 3.0, "magnetic_order": "antiferromagnetic", "vCPU_hours": 0.23, "longest_run": "Our DFT code, revPBE+D3 relaxation (6 atoms, 504 k-points, spin-polarised, 5 steps): 28 s on 4 vCPUs (AMD EPYC)"}, {"method": "rVV10", "program": "VASP 6.6.1", "values": {"formation energy": -1.905}, "minus_measured": {"formation energy": 0.419}, "volume_above_measured_percent": 2.1, "magnetic_order": "antiferromagnetic"}, {"method": "vdW-DF-cx", "program": "VASP 6.6.1", "values": {"formation energy": -1.687}, "minus_measured": {"formation energy": 0.637}, "volume_above_measured_percent": -1.3, "magnetic_order": "antiferromagnetic"}, {"method": "vdW-DF2", "program": "VASP 6.6.1", "values": {"formation energy": -2.129}, "minus_measured": {"formation energy": 0.195}, "volume_above_measured_percent": 7.0, "magnetic_order": "antiferromagnetic"}, {"method": "vdW-DF3-opt2", "program": "VASP 6.6.1", "values": {"formation energy": -1.795}, "minus_measured": {"formation energy": 0.529}, "volume_above_measured_percent": -0.9, "magnetic_order": "antiferromagnetic"}, {"method": "BEEF-vdW, with its ensemble's spread", "program": "VASP 6.6.1", "relaxed_again_from": "r²SCAN+U", "magnetic_order_of_its_ground_state": "antiferromagnetic", "uncertainty_of_the_calculation": {"formation energy": 0.28}, "values": {"formation energy": -1.91}, "minus_measured": {"formation energy": 0.414}}], "meta-GGAs": [{"method": "LAK", "program": "VASP 6.6.1", "values": {"formation energy": -2.519}, "minus_measured": {"formation energy": -0.195}, "volume_above_measured_percent": 1.4, "magnetic_order": "antiferromagnetic"}, {"method": "MS2", "program": "VASP 6.6.1", "values": {"formation energy": -2.0}, "minus_measured": {"formation energy": 0.324}, "volume_above_measured_percent": -0.2, "magnetic_order": "antiferromagnetic", "notes_on_the_results": {"notes": ["Its formation energy is from ferromagnetic fcc Co (space group Fm-3m, not its usual form) and F₂ molecules."]}}, {"method": "revTPSS", "program": "VASP 6.6.1", "notes": ["In our tests this functional took one or more elements, which it isn't run on, to energies that seem too low by over 0.1 eV per atom. A compound could do the same."], "values": {"formation energy": -1.752}, "minus_measured": {"formation energy": 0.572}, "volume_above_measured_percent": 0.7, "magnetic_order": "antiferromagnetic"}, {"method": "r²SCAN", "program": "our DFT code", "notes": ["Its formation energy is from ferromagnetic fcc Co (space group Fm-3m, lower in r²SCAN than its usual form) and F₂ molecules."], "values": {"formation energy": -2.244, "cohesive energy": 4.41}, "minus_measured": {"formation energy": 0.08, "cohesive energy": 0.06}, "volume_above_measured_percent": -1.2, "magnetic_order": "antiferromagnetic", "vCPU_hours": 0.4, "longest_run": "Our DFT code, r²SCAN relaxation (6 atoms, 175 k-points, spin-polarised, 5 steps): 49 s on 4 vCPUs (Intel Xeon)"}, {"method": "r²SCAN", "program": "VASP 6.6.1", "notes": ["Its formation energy is from ferromagnetic fcc Co (space group Fm-3m, lower in r²SCAN than its usual form) and F₂ molecules."], "values": {"formation energy": -2.261, "cohesive energy": 4.39}, "minus_measured": {"formation energy": 0.063, "cohesive energy": 0.04}, "volume_above_measured_percent": -1.2, "magnetic_order": "antiferromagnetic"}, {"method": "r²SCAN", "program": "ABINIT 10.8.3", "notes": ["Its formation energy is from ferromagnetic fcc Co (space group Fm-3m, lower in r²SCAN than its usual form) and F₂ molecules.", "With this program's PAW files, the formation energies of some oxides, nitrides and fluorides lay 0.04 to 0.07 eV per atom from another program's in tests."], "values": {"formation energy": -2.245}, "minus_measured": {"formation energy": 0.079}, "volume_above_measured_percent": -0.9, "magnetic_order": "antiferromagnetic, undecided"}, {"method": "r²SCAN+D3", "program": "our DFT code", "caution": "Some of these results are doubtful; see the notes after them.", "values": {"formation energy": -2.24}, "minus_measured": {"formation energy": 0.084}, "volume_above_measured_percent": -1.9, "magnetic_order": "antiferromagnetic", "vCPU_hours": 0.28, "longest_run": "Our DFT code, r²SCAN+D3 relaxation (6 atoms, 175 k-points, spin-polarised, 6 steps): 24 s on 4 vCPUs (AMD EPYC)"}, {"method": "r²SCAN+D4", "program": "our DFT code", "values": {"formation energy": -2.251}, "minus_measured": {"formation energy": 0.073}, "volume_above_measured_percent": -1.8, "magnetic_order": "antiferromagnetic", "vCPU_hours": 0.28, "longest_run": "Our DFT code, r²SCAN+D4 relaxation (6 atoms, 175 k-points, spin-polarised, 6 steps): 24 s on 4 vCPUs (AMD EPYC)"}, {"method": "r²SCAN+rVV10", "program": "our DFT code", "values": {"formation energy": -2.26, "cohesive energy": 4.51}, "minus_measured": {"formation energy": 0.064, "cohesive energy": 0.16}, "volume_above_measured_percent": -2.3, "magnetic_order": "antiferromagnetic", "vCPU_hours": 0.41, "longest_run": "Our DFT code, r²SCAN+rVV10 relaxation (6 atoms, 175 k-points, spin-polarised, 6 steps): 34 s on 4 vCPUs (AMD EPYC)", "notes_on_the_results": {"notes": ["Its formation energy is from ferromagnetic fcc Co (space group Fm-3m, lower in r²SCAN+rVV10 than its usual form) and F₂ molecules."]}}, {"method": "r²SCAN-L", "program": "VASP 6.6.1", "notes": ["In our tests this functional took one or more elements, which it isn't run on, to energies that seem too low by over 0.1 eV per atom. A compound could do the same."], "values": {"formation energy": -2.024}, "minus_measured": {"formation energy": 0.3}, "volume_above_measured_percent": 0.1, "magnetic_order": "antiferromagnetic", "notes_on_the_results": {"notes": ["Its formation energy is from ferromagnetic fcc Co (space group Fm-3m, not its usual form) and F₂ molecules."]}}], "functionals with a Hubbard U": [{"method": "PBE+U", "program": "our DFT code", "is_fitted_to_such_measurements": true, "notes": ["The reference energies of O₂, F₂, Cl₂ and each metal with a U, and most values of U, were fitted to measured formation enthalpies, which may have included this crystal's."], "values": {"formation energy": -2.357}, "minus_measured": {"formation energy": -0.033}, "volume_above_measured_percent": 5.0, "magnetic_order": "antiferromagnetic", "vCPU_hours": 0.22, "longest_run": "Our DFT code, PBE+U search for the lowest filling of the orbitals (6 atoms, 45 k-points, spin-polarised, light settings): 28 s on 4 vCPUs (AMD EPYC)"}, {"method": "r²SCAN+U", "program": "our DFT code", "is_fitted_to_such_measurements": true, "notes": ["The reference energies of O₂, F₂, Cl₂ and each metal with a U, and most values of U, were fitted to measured formation enthalpies, which may have included this crystal's."], "values": {"formation energy": -2.363}, "minus_measured": {"formation energy": -0.039}, "volume_above_measured_percent": 0.0, "magnetic_order": "antiferromagnetic", "vCPU_hours": 0.4, "longest_run": "Our DFT code, r²SCAN+U relaxation (6 atoms, 512 k-points, spin-polarised, 4 steps): 27 s on 16 vCPUs (AMD EPYC)"}], "hybrid functionals": [{"method": "B3LYP", "program": "our DFT code", "values": {"formation energy": -2.568}, "minus_measured": {"formation energy": -0.244}, "volume_above_measured_percent": 3.1, "magnetic_order": "antiferromagnetic", "vCPU_hours": 0.83, "longest_run": "Our DFT code, B3LYP single point with band energies (6 atoms, 108 k-points, bands at 4 k-points, spin-polarised): 34 s on 16 vCPUs (AMD EPYC)"}, {"method": "HSE06", "program": "our DFT code", "values": {"formation energy": -2.524}, "minus_measured": {"formation energy": -0.2}, "volume_above_measured_percent": 1.0, "magnetic_order": "antiferromagnetic", "vCPU_hours": 1.7, "longest_run": "Our DFT code, HSE06 relaxation (6 atoms, 64 k-points, spin-polarised, 5 steps): 73 s on 16 vCPUs (Intel Xeon)"}, {"method": "HSE06+D3", "program": "our DFT code", "caution": "Some of these results are doubtful; see the notes after them.", "values": {"formation energy": -2.489}, "minus_measured": {"formation energy": -0.165}, "volume_above_measured_percent": -0.7, "magnetic_order": "antiferromagnetic", "vCPU_hours": 1.9, "longest_run": "Our DFT code, HSE06+D3 relaxation (6 atoms, 64 k-points, spin-polarised, 5 steps): 3.0 min on 16 vCPUs (AMD EPYC)"}, {"method": "HSEsol", "program": "our DFT code", "values": {"formation energy": -2.469}, "minus_measured": {"formation energy": -0.145}, "volume_above_measured_percent": -2.9, "magnetic_order": "antiferromagnetic", "vCPU_hours": 1.3, "longest_run": "Our DFT code, HSEsol relaxation (6 atoms, 64 k-points, spin-polarised, 5 steps): 79 s on 16 vCPUs (Intel Xeon)"}, {"method": "PBE0", "program": "our DFT code", "values": {"formation energy": -2.535}, "minus_measured": {"formation energy": -0.211}, "volume_above_measured_percent": 0.9, "magnetic_order": "antiferromagnetic", "vCPU_hours": 0.8, "longest_run": "Our DFT code, PBE0 single point with band energies (6 atoms, 175 k-points, bands at 5 k-points, spin-polarised): 40 s on 16 vCPUs (AMD EPYC)"}, {"method": "r²SCAN0", "program": "our DFT code", "values": {"formation energy": -2.876}, "minus_measured": {"formation energy": -0.552}, "volume_above_measured_percent": -1.7, "magnetic_order": "antiferromagnetic", "vCPU_hours": 0.69, "longest_run": "Our DFT code, r²SCAN0 single point (6 atoms, 64 k-points, spin-polarised): 23 s on 16 vCPUs (AMD EPYC)", "notes_on_the_results": {"notes": ["Its formation energy is from hcp Co (space group P6_3/mmc, antiferromagnetic in the lowest state that our search found in r²SCAN0, unlike the real metal) and F₂ molecules."]}}, {"method": "r²SCANh", "program": "our DFT code", "values": {"formation energy": -2.512}, "minus_measured": {"formation energy": -0.188}, "volume_above_measured_percent": -1.4, "magnetic_order": "antiferromagnetic", "vCPU_hours": 0.64, "longest_run": "Our DFT code, r²SCANh single point with band energies (6 atoms, 175 k-points, bands at 6 k-points, spin-polarised): 24 s on 16 vCPUs (Intel Xeon)"}], "the RPA": [{"method": "RPA", "program": "VASP 6.6.1", "structure_from": "r²SCAN+U", "magnetic_order_of_its_ground_state": "antiferromagnetic", "qualified_as": {"formation energy": "from ferromagnetic hcp Co and F₂ molecules"}, "uncertainty_of_the_calculation": {"formation energy": 0.05, "cohesive energy": 0.21}, "notes": ["In our tests on six magnetic compounds with O, S or F and no f element, VASP's RPA missed the measured formation enthalpies by 0.05 eV per atom on average (r²SCAN by 0.08), and bound NiO 0.12 too weakly.", "The RPA's orbitals, r²SCAN's and not PBEsol's, were chosen here partly because they matched measured energies and volumes slightly better, in tests that may have included this crystal."], "values": {"formation energy": -2.2, "cohesive energy": 4.1}, "minus_measured": {"formation energy": 0.12, "cohesive energy": -0.25}}]}, "without_a_value": [{"methods": ["AM05 in VASP"], "why": "It ran, and gave no value of this that we count. Its report says: Elemental F couldn't be calculated in AM05, so there is no formation energy."}, {"methods": ["SCAN in VASP"], "why": "Our set-up doesn't run it."}, {"methods": ["OFR2 in VASP"], "why": "It gave no result. The electrons settled in another state when the bands were calculated."}, {"methods": ["AFQMC on cohesion"], "why": "Our set-up doesn't run it: As it's set up here, AFQMC walks closed shells at one k-point, so it takes only an insulator without moments, and this crystal isn't one."}, {"methods": ["diffusion Monte Carlo on cohesion"], "why": "Our set-up doesn't run it: As it's set up here, diffusion Monte Carlo takes only an insulator without moments, and this crystal isn't one."}], "notes_on_the_results": {"notes_on_several_methods": [{"methods": ["PBE+D3", "revPBE+D3", "r²SCAN+D3", "HSE06+D3"], "note": "D3's coefficients change steeply with this crystal's size, which may have given it a false cell, energy, modulus or magnetic order."}]}}